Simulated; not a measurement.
{"formula": "SrFe2As2", "space_group": "I4/mmm", "property": "Sommerfeld coefficient", "units": {"Sommerfeld coefficient": "mJ/(mol K²)"}, "notes": ["A measured coefficient includes the enhancement of the electrons' mass by phonons and by spin fluctuations.", "The measured volume is a single paper's, mostly at room temperature, and other papers' can differ from it by 1 or 2%.", "A value from a ground state's bands leaves out spin–orbit coupling.", "The starting structure is a measured one from the Crystallography Open Database, with 5 atoms in the primitive cell.", "The ground states with a U are in PBE+U (U = 3.5 eV on Fe).", "Each ground state has the lowest of a few collinear magnetic orders, which needn't be the real crystal's.", "A method without structure_from relaxed the crystal itself. Its time sums all of its runs on this crystal, with any search of magnetic orders. A method with structure_from starts from that ground state, whose runs its time leaves out, and so does one with relaxed_again_from, which then relaxes the crystal by its own method. Runs on elements and free atoms, which many crystals share, are mostly left out too. Machines differ, so like runs' times can differ severalfold. K-points are counted before symmetry."], "measured": [{"quantity": "Sommerfeld coefficient", "value": 6.5, "conditions": "in the distorted spin-density-wave phase, at low temperatures, from the heat capacity, on a single crystal", "source": "Chen et al., arXiv:0806.2648, 2008"}], "calculated": {"the local density approximation": [{"method": "LDA's bands alone, averaged over about 0.1 eV", "program": "our DFT code", "values": {"Sommerfeld coefficient": 5.55}, "minus_measured": {"Sommerfeld coefficient": -0.95}, "volume_above_measured_percent": -12.0, "magnetic_order": "none", "vCPU_hours": 0.49, "longest_run": "Our DFT code, LDA relaxation (10 atoms, 196 k-points, spin-polarised, 8 steps): 22 s on 16 vCPUs (AMD EPYC)"}], "GGAs": [{"method": "AM05's bands alone, averaged over about 0.1 eV", "program": "VASP 6.6.1", "values": {"Sommerfeld coefficient": 5.96}, "minus_measured": {"Sommerfeld coefficient": -0.54}, "volume_above_measured_percent": -8.9, "magnetic_order": "none"}, {"method": "BLYP's bands alone, averaged over about 0.1 eV", "program": "our DFT code", "qualified_as": {"Sommerfeld coefficient": "in its own antiferromagnetic order"}, "values": {"Sommerfeld coefficient": 2.48}, "minus_measured": {"Sommerfeld coefficient": -4.02}, "volume_above_measured_percent": 6.9, "magnetic_order": "antiferromagnetic", "vCPU_hours": 0.85, "longest_run": "Our DFT code, BLYP single point with band energies (10 atoms, 512 k-points, bands at 592 k-points, spin-polarised): 46 s on 16 vCPUs (AMD EPYC)"}, {"method": "PBE's bands alone, averaged over about 0.1 eV", "program": "our DFT code", "qualified_as": {"Sommerfeld coefficient": "in its own antiferromagnetic order"}, "values": {"Sommerfeld coefficient": 2.17}, "minus_measured": {"Sommerfeld coefficient": -4.33}, "volume_above_measured_percent": -0.5, "magnetic_order": "antiferromagnetic", "vCPU_hours": 1.1, "longest_run": "Our DFT code, PBE single point with band energies (10 atoms, 800 k-points, bands at 696 k-points, spin-polarised): 44 s on 16 vCPUs (AMD EPYC)"}, {"method": "PBEsol's bands alone, averaged over about 0.1 eV", "program": "our DFT code", "values": {"Sommerfeld coefficient": 6.1}, "minus_measured": {"Sommerfeld coefficient": -0.4}, "volume_above_measured_percent": -8.9, "magnetic_order": "none", "vCPU_hours": 0.65, "longest_run": "Our DFT code, PBEsol relaxation (5 atoms, 400 k-points, spin-polarised, 7 steps): 28 s on 4 vCPUs (AMD EPYC)"}, {"method": "revPBE's bands alone, averaged over about 0.1 eV", "program": "our DFT code", "qualified_as": {"Sommerfeld coefficient": "in its own antiferromagnetic order"}, "values": {"Sommerfeld coefficient": 2.43}, "minus_measured": {"Sommerfeld coefficient": -4.07}, "volume_above_measured_percent": 3.2, "magnetic_order": "antiferromagnetic", "vCPU_hours": 1.3, "longest_run": "Our DFT code, revPBE single point with band energies (10 atoms, 800 k-points, bands at 639 k-points, spin-polarised): 58 s on 16 vCPUs (AMD EPYC)"}, {"method": "RPBE's bands alone, averaged over about 0.1 eV", "program": "our DFT code", "qualified_as": {"Sommerfeld coefficient": "in its own antiferromagnetic order"}, "values": {"Sommerfeld coefficient": 2.56}, "minus_measured": {"Sommerfeld coefficient": -3.94}, "volume_above_measured_percent": 4.6, "magnetic_order": "antiferromagnetic", "vCPU_hours": 1.0, "longest_run": "Our DFT code, RPBE single point with band energies (10 atoms, 800 k-points, bands at 592 k-points, spin-polarised): 39 s on 16 vCPUs (AMD EPYC)"}], "GGAs with dispersion forces": [{"method": "BEEF-vdW's bands alone, averaged over about 0.1 eV", "program": "VASP 6.6.1", "qualified_as": {"Sommerfeld coefficient": "in its own antiferromagnetic order"}, "values": {"Sommerfeld coefficient": 2.55}, "minus_measured": {"Sommerfeld coefficient": -3.95}, "volume_above_measured_percent": 3.4, "magnetic_order": "antiferromagnetic"}, {"method": "optB86b-vdW's bands alone, averaged over about 0.1 eV", "program": "VASP 6.6.1", "qualified_as": {"Sommerfeld coefficient": "in its own antiferromagnetic order"}, "values": {"Sommerfeld coefficient": 2.09}, "minus_measured": {"Sommerfeld coefficient": -4.41}, "volume_above_measured_percent": -3.9, "magnetic_order": "antiferromagnetic"}, {"method": "optB88-vdW's bands alone, averaged over about 0.1 eV", "program": "VASP 6.6.1", "qualified_as": {"Sommerfeld coefficient": "in its own antiferromagnetic order"}, "values": {"Sommerfeld coefficient": 2.05}, "minus_measured": {"Sommerfeld coefficient": -4.45}, "volume_above_measured_percent": -1.5, "magnetic_order": "antiferromagnetic"}, {"method": "PBE+D3's bands alone, averaged over about 0.1 eV", "program": "our DFT code", "qualified_as": {"Sommerfeld coefficient": "in its own antiferromagnetic order"}, "values": {"Sommerfeld coefficient": 2.09}, "minus_measured": {"Sommerfeld coefficient": -4.41}, "volume_above_measured_percent": -5.5, "magnetic_order": "antiferromagnetic", "vCPU_hours": 1.1, "longest_run": "Our DFT code, PBE+D3 single point with band energies (10 atoms, 600 k-points, bands at 697 k-points, spin-polarised): 44 s on 16 vCPUs (AMD EPYC)"}, {"method": "rev-vdW-DF2's bands alone, averaged over about 0.1 eV", "program": "VASP 6.6.1", "qualified_as": {"Sommerfeld coefficient": "in its own antiferromagnetic order"}, "values": {"Sommerfeld coefficient": 2.1}, "minus_measured": {"Sommerfeld coefficient": -4.4}, "volume_above_measured_percent": -3.5, "magnetic_order": "antiferromagnetic"}, {"method": "revPBE+D3's bands alone, averaged over about 0.1 eV", "program": "our DFT code", "qualified_as": {"Sommerfeld coefficient": "in its own antiferromagnetic order"}, "values": {"Sommerfeld coefficient": 2.02}, "minus_measured": {"Sommerfeld coefficient": -4.48}, "volume_above_measured_percent": -6.7, "magnetic_order": "antiferromagnetic", "vCPU_hours": 1.0, "longest_run": "Our DFT code, revPBE+D3 single point with band energies (10 atoms, 600 k-points, bands at 211 k-points, spin-polarised): 27 s on 16 vCPUs (AMD EPYC)"}, {"method": "rVV10's bands alone, averaged over about 0.1 eV", "program": "VASP 6.6.1", "qualified_as": {"Sommerfeld coefficient": "in its own antiferromagnetic order"}, "values": {"Sommerfeld coefficient": 2.12}, "minus_measured": {"Sommerfeld coefficient": -4.38}, "volume_above_measured_percent": 1.1, "magnetic_order": "antiferromagnetic"}, {"method": "vdW-DF-cx's bands alone, averaged over about 0.1 eV", "program": "VASP 6.6.1", "qualified_as": {"Sommerfeld coefficient": "in its own antiferromagnetic order"}, "values": {"Sommerfeld coefficient": 2.11}, "minus_measured": {"Sommerfeld coefficient": -4.39}, "volume_above_measured_percent": -5.8, "magnetic_order": "antiferromagnetic"}, {"method": "vdW-DF2's bands alone, averaged over about 0.1 eV", "program": "VASP 6.6.1", "qualified_as": {"Sommerfeld coefficient": "in its own antiferromagnetic order"}, "values": {"Sommerfeld coefficient": 2.51}, "minus_measured": {"Sommerfeld coefficient": -3.99}, "volume_above_measured_percent": 10.1, "magnetic_order": "antiferromagnetic"}, {"method": "vdW-DF3-opt2's bands alone, averaged over about 0.1 eV", "program": "VASP 6.6.1", "qualified_as": {"Sommerfeld coefficient": "in its own antiferromagnetic order"}, "values": {"Sommerfeld coefficient": 2.13}, "minus_measured": {"Sommerfeld coefficient": -4.37}, "volume_above_measured_percent": -4.2, "magnetic_order": "antiferromagnetic"}], "meta-GGAs": [{"method": "LAK's bands alone, averaged over about 0.1 eV", "program": "VASP 6.6.1", "qualified_as": {"Sommerfeld coefficient": "in its own antiferromagnetic order"}, "values": {"Sommerfeld coefficient": 0.437}, "minus_measured": {"Sommerfeld coefficient": -6.063}, "volume_above_measured_percent": 11.0, "magnetic_order": "antiferromagnetic"}, {"method": "MS2's bands alone, averaged over about 0.1 eV", "program": "VASP 6.6.1", "qualified_as": {"Sommerfeld coefficient": "in its own antiferromagnetic order"}, "values": {"Sommerfeld coefficient": 1.24}, "minus_measured": {"Sommerfeld coefficient": -5.26}, "volume_above_measured_percent": 1.0, "magnetic_order": "antiferromagnetic"}, {"method": "revTPSS's bands alone, averaged over about 0.1 eV", "program": "VASP 6.6.1", "qualified_as": {"Sommerfeld coefficient": "in its own antiferromagnetic order"}, "values": {"Sommerfeld coefficient": 1.76}, "minus_measured": {"Sommerfeld coefficient": -4.74}, "volume_above_measured_percent": -3.0, "magnetic_order": "antiferromagnetic"}, {"method": "r²SCAN's bands alone, averaged over about 0.1 eV", "program": "our DFT code", "qualified_as": {"Sommerfeld coefficient": "in its own antiferromagnetic order"}, "values": {"Sommerfeld coefficient": 0.98}, "minus_measured": {"Sommerfeld coefficient": -5.52}, "volume_above_measured_percent": 5.0, "magnetic_order": "antiferromagnetic", "vCPU_hours": 1.1, "longest_run": "Our DFT code, r²SCAN single point with band energies (10 atoms, 512 k-points, bands at 622 k-points, spin-polarised): 44 s on 16 vCPUs (AMD EPYC)"}, {"method": "r²SCAN+D3's bands alone, averaged over about 0.1 eV", "program": "our DFT code", "qualified_as": {"Sommerfeld coefficient": "in its own antiferromagnetic order"}, "values": {"Sommerfeld coefficient": 1.11}, "minus_measured": {"Sommerfeld coefficient": -5.39}, "volume_above_measured_percent": 2.6, "magnetic_order": "antiferromagnetic", "vCPU_hours": 1.1, "longest_run": "Our DFT code, r²SCAN+D3 relaxation (20 atoms, 100 k-points, spin-polarised, 5 steps): 32 s on 16 vCPUs (Intel Xeon)"}, {"method": "r²SCAN+D4's bands alone, averaged over about 0.1 eV", "program": "our DFT code", "qualified_as": {"Sommerfeld coefficient": "in its own antiferromagnetic order"}, "values": {"Sommerfeld coefficient": 1.06}, "minus_measured": {"Sommerfeld coefficient": -5.44}, "volume_above_measured_percent": 3.6, "magnetic_order": "antiferromagnetic", "vCPU_hours": 1.3, "longest_run": "Our DFT code, r²SCAN+D4 single point with band energies (10 atoms, 512 k-points, bands at 623 k-points, spin-polarised): 98 s on 16 vCPUs (AMD EPYC)"}, {"method": "r²SCAN+rVV10's bands alone, averaged over about 0.1 eV", "program": "our DFT code", "qualified_as": {"Sommerfeld coefficient": "in its own antiferromagnetic order"}, "values": {"Sommerfeld coefficient": 1.1}, "minus_measured": {"Sommerfeld coefficient": -5.4}, "volume_above_measured_percent": 3.1, "magnetic_order": "antiferromagnetic", "vCPU_hours": 1.2, "longest_run": "Our DFT code, r²SCAN+rVV10 single point with band energies (10 atoms, 512 k-points, bands at 623 k-points, spin-polarised): 58 s on 16 vCPUs (AMD EPYC)"}], "functionals with a Hubbard U": [{"method": "PBE+U's bands alone, averaged over about 0.1 eV", "program": "our DFT code", "qualified_as": {"Sommerfeld coefficient": "since those have a gap"}, "values": {"Sommerfeld coefficient": 0.0}, "minus_measured": {"Sommerfeld coefficient": -6.5}, "volume_above_measured_percent": 12.6, "magnetic_order": "antiferromagnetic", "vCPU_hours": 38, "longest_run": "Our DFT code, PBE+U relaxation (20 atoms, 100 k-points, spin-polarised, 6 steps): 19 min on 16 vCPUs (AMD EPYC)", "notes_on_the_results": {"notes": ["Its relaxed structure has space group Fmm2."]}}], "hybrid functionals": [{"method": "B3LYP's bands alone, averaged over about 0.1 eV", "program": "our DFT code", "qualified_as": {"Sommerfeld coefficient": "since those have a gap"}, "values": {"Sommerfeld coefficient": 0.0}, "minus_measured": {"Sommerfeld coefficient": -6.5}, "volume_above_measured_percent": 13.5, "magnetic_order": "antiferromagnetic", "vCPU_hours": 11, "longest_run": "Our DFT code, B3LYP single point (10 atoms, 90 k-points, spin-polarised): 8.7 min on 16 vCPUs (Intel Xeon)"}, {"method": "HSE06's bands alone, averaged over about 0.1 eV", "program": "our DFT code", "qualified_as": {"Sommerfeld coefficient": "since those have a gap"}, "values": {"Sommerfeld coefficient": 0.0}, "minus_measured": {"Sommerfeld coefficient": -6.5}, "volume_above_measured_percent": 9.0, "magnetic_order": "antiferromagnetic", "vCPU_hours": 7.7, "longest_run": "Our DFT code, HSE06 single point (10 atoms, 100 k-points, spin-polarised): 6.6 min on 16 vCPUs (AMD EPYC)"}, {"method": "HSE06+D3's bands alone, averaged over about 0.1 eV", "program": "our DFT code", "qualified_as": {"Sommerfeld coefficient": "since those have a gap"}, "values": {"Sommerfeld coefficient": 0.0}, "minus_measured": {"Sommerfeld coefficient": -6.5}, "volume_above_measured_percent": 2.5, "magnetic_order": "antiferromagnetic", "vCPU_hours": 6.1, "longest_run": "Our DFT code, HSE06+D3 relaxation (5 atoms, 200 k-points, spin-polarised, 5 steps): 3.8 min on 16 vCPUs (AMD EPYC)"}, {"method": "HSEsol's bands alone, averaged over about 0.1 eV", "program": "our DFT code", "qualified_as": {"Sommerfeld coefficient": "since those have a gap"}, "values": {"Sommerfeld coefficient": 0.0}, "minus_measured": {"Sommerfeld coefficient": -6.5}, "volume_above_measured_percent": 4.6, "magnetic_order": "antiferromagnetic", "vCPU_hours": 15, "longest_run": "Our DFT code, HSEsol relaxation (10 atoms, 100 k-points, spin-polarised, 5 steps): 14 min on 16 vCPUs (Intel Xeon)"}, {"method": "PBE0's bands alone, averaged over about 0.1 eV", "program": "our DFT code", "qualified_as": {"Sommerfeld coefficient": "since those have a gap"}, "values": {"Sommerfeld coefficient": 0.0}, "minus_measured": {"Sommerfeld coefficient": -6.5}, "volume_above_measured_percent": 8.9, "magnetic_order": "antiferromagnetic", "vCPU_hours": 11, "longest_run": "Our DFT code, PBE0 single point (10 atoms, 90 k-points, spin-polarised): 7.9 min on 16 vCPUs (Intel Xeon)"}, {"method": "r²SCAN0's bands alone, averaged over about 0.1 eV", "program": "our DFT code", "qualified_as": {"Sommerfeld coefficient": "since those have a gap"}, "values": {"Sommerfeld coefficient": 0.0}, "minus_measured": {"Sommerfeld coefficient": -6.5}, "volume_above_measured_percent": 9.7, "magnetic_order": "antiferromagnetic", "vCPU_hours": 6.7, "longest_run": "Our DFT code, r²SCAN0 relaxation (5 atoms, 200 k-points, spin-polarised, 6 steps): 7.6 min on 16 vCPUs (Intel Xeon)", "notes_on_the_results": {"notes": ["Its relaxed structure has space group Fmmm."]}}, {"method": "r²SCANh's bands alone, averaged over about 0.1 eV", "program": "our DFT code", "qualified_as": {"Sommerfeld coefficient": "since those have a gap"}, "values": {"Sommerfeld coefficient": 0.0}, "minus_measured": {"Sommerfeld coefficient": -6.5}, "volume_above_measured_percent": 7.6, "magnetic_order": "antiferromagnetic", "vCPU_hours": 6.7, "longest_run": "Our DFT code, r²SCANh single point (10 atoms, 100 k-points, spin-polarised): 3.6 min on 16 vCPUs (Intel Xeon)"}]}, "without_a_value": [{"methods": ["SCAN in VASP"], "why": "Our set-up doesn't run it."}, {"methods": ["r²SCAN-L in VASP", "OFR2 in VASP"], "why": "It gave no result. The electrons did not reach self-consistency."}], "notes_on_the_results": {"notes_on_several_methods": [{"methods": ["LDA's bands alone, averaged over about 0.1 eV", "AM05's bands alone, averaged over about 0.1 eV", "PBEsol's bands alone, averaged over about 0.1 eV", "optB86b-vdW's bands alone, averaged over about 0.1 eV", "PBE+D3's bands alone, averaged over about 0.1 eV", "rev-vdW-DF2's bands alone, averaged over about 0.1 eV", "revPBE+D3's bands alone, averaged over about 0.1 eV", "vdW-DF-cx's bands alone, averaged over about 0.1 eV", "vdW-DF3-opt2's bands alone, averaged over about 0.1 eV"]}]}}